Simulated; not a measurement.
{"formula": "WB", "space_group": "I4_1/amd", "property": "cell", "units": {"volume": "Å³ per atom", "a": "Å", "c": "Å"}, "notes": ["The measured volume is a single paper's, mostly at room temperature, and other papers' can differ from it by 1 or 2%.", "A calculated cell leaves out zero-point and thermal expansion, unless its method names them.", "The starting structure is a measured one from the Crystallography Open Database, with 8 atoms in the primitive cell.", "A method without structure_from relaxed the crystal itself. Its time sums all of its runs on this crystal, with any search of magnetic orders. A method with structure_from starts from that ground state, whose runs its time leaves out, and so does one with relaxed_again_from, which then relaxes the crystal by its own method. Runs on elements and free atoms, which many crystals share, are mostly left out too. Machines differ, so like runs' times can differ severalfold. K-points are counted before symmetry."], "measured": [{"quantity": "volume", "value": 10.27, "conditions": "at an unlisted temperature", "source": "Wyckoff, Crystal Structures, volume 1, 1963; COD 9008954"}, {"quantity": "a", "value": 3.115, "conditions": "at an unlisted temperature", "source": "Wyckoff, Crystal Structures, volume 1, 1963; COD 9008954"}, {"quantity": "c", "value": 16.93, "conditions": "at an unlisted temperature", "source": "Wyckoff, Crystal Structures, volume 1, 1963; COD 9008954"}], "calculated": {"the local density approximation": [{"method": "LDA", "program": "our DFT code", "values": {"volume": 10.08, "a": 3.101, "c": 16.772}, "minus_measured": {"volume": -0.19, "a": -0.014, "c": -0.158}, "volume_above_measured_percent": -1.8, "vCPU_hours": 0.07, "longest_run": "Our DFT code, LDA relaxation (8 atoms, 576 k-points, 7 steps): 13 s on 4 vCPUs (Intel Xeon)"}], "GGAs": [{"method": "AM05", "program": "VASP 6.6.1", "values": {"volume": 10.2, "a": 3.115, "c": 16.822}, "minus_measured": {"volume": -0.07, "a": 0.0, "c": -0.108}, "volume_above_measured_percent": -0.7}, {"method": "BLYP", "program": "our DFT code", "values": {"volume": 10.82, "a": 3.174, "c": 17.186}, "minus_measured": {"volume": 0.55, "a": 0.059, "c": 0.256}, "volume_above_measured_percent": 5.4, "vCPU_hours": 0.081, "longest_run": "Our DFT code, BLYP single point with band energies (8 atoms, 576 k-points, bands at 255 k-points): 17 s on 4 vCPUs (Intel Xeon)"}, {"method": "PBE", "program": "our DFT code", "values": {"volume": 10.48, "a": 3.143, "c": 16.983}, "minus_measured": {"volume": 0.21, "a": 0.028, "c": 0.053}, "volume_above_measured_percent": 2.1, "vCPU_hours": 0.073, "longest_run": "Our DFT code, PBE single point with band energies (8 atoms, 675 k-points, bands at 255 k-points): 17 s on 4 vCPUs (Intel Xeon)"}, {"method": "PBEsol", "program": "our DFT code", "values": {"volume": 10.26, "a": 3.12, "c": 16.856}, "minus_measured": {"volume": -0.01, "a": 0.005, "c": -0.074}, "volume_above_measured_percent": -0.1, "vCPU_hours": 0.073, "longest_run": "Our DFT code, PBEsol single point with band energies (8 atoms, 675 k-points, bands at 255 k-points): 16 s on 4 vCPUs (Intel Xeon)"}, {"method": "revPBE", "program": "our DFT code", "values": {"volume": 10.58, "a": 3.153, "c": 17.029}, "minus_measured": {"volume": 0.31, "a": 0.038, "c": 0.099}, "volume_above_measured_percent": 3.0, "vCPU_hours": 0.077, "longest_run": "Our DFT code, revPBE single point with band energies (8 atoms, 675 k-points, bands at 255 k-points): 17 s on 4 vCPUs (Intel Xeon)"}, {"method": "RPBE", "program": "our DFT code", "values": {"volume": 10.61, "a": 3.156, "c": 17.046}, "minus_measured": {"volume": 0.34, "a": 0.041, "c": 0.116}, "volume_above_measured_percent": 3.4, "vCPU_hours": 0.077, "longest_run": "Our DFT code, RPBE single point with band energies (8 atoms, 675 k-points, bands at 255 k-points): 17 s on 4 vCPUs (Intel Xeon)"}, {"method": "PBEsol, at 300 K with vibrations, on the crystal relaxed again in that", "program": "Our DFT code; the learned potential PET-OMAD; the learned potential PET-MAD; the learned potential PET-OMat", "relaxed_again_from": "r²SCAN", "calculation": "quasi-harmonic phonons", "notes": ["Learned potentials only chose its wavevectors and screened its stability."], "values": {"volume": 10.34}, "details": {"volume": "and 10.26 without them"}, "minus_measured": {"volume": 0.07}, "vCPU_hours": 5.4, "longest_run": "Our DFT code, PBEsol single point (32 atoms, 96 k-points): 52 s on 16 vCPUs (AMD EPYC)"}], "GGAs with dispersion forces": [{"method": "BEEF-vdW", "program": "VASP 6.6.1", "values": {"volume": 10.49, "a": 3.144, "c": 16.976}, "minus_measured": {"volume": 0.22, "a": 0.029, "c": 0.046}, "volume_above_measured_percent": 2.2}, {"method": "optB86b-vdW", "program": "VASP 6.6.1", "values": {"volume": 10.4, "a": 3.136, "c": 16.931}, "minus_measured": {"volume": 0.13, "a": 0.021, "c": 0.001}, "volume_above_measured_percent": 1.3}, {"method": "optB88-vdW", "program": "VASP 6.6.1", "values": {"volume": 10.52, "a": 3.147, "c": 16.999}, "minus_measured": {"volume": 0.25, "a": 0.032, "c": 0.069}, "volume_above_measured_percent": 2.5}, {"method": "PBE+D3", "program": "our DFT code", "values": {"volume": 10.25, "a": 3.118, "c": 16.858}, "minus_measured": {"volume": -0.02, "a": 0.003, "c": -0.072}, "volume_above_measured_percent": -0.2, "vCPU_hours": 0.079, "longest_run": "Our DFT code, PBE+D3 single point with band energies (8 atoms, 675 k-points, bands at 255 k-points): 17 s on 4 vCPUs (Intel Xeon)"}, {"method": "rev-vdW-DF2", "program": "VASP 6.6.1", "values": {"volume": 10.4, "a": 3.135, "c": 16.932}, "minus_measured": {"volume": 0.13, "a": 0.02, "c": 0.002}, "volume_above_measured_percent": 1.3}, {"method": "revPBE+D3", "program": "our DFT code", "values": {"volume": 10.13, "a": 3.106, "c": 16.798}, "minus_measured": {"volume": -0.14, "a": -0.009, "c": -0.132}, "volume_above_measured_percent": -1.3, "vCPU_hours": 0.08, "longest_run": "Our DFT code, revPBE+D3 single point with band energies (8 atoms, 675 k-points, bands at 255 k-points): 16 s on 4 vCPUs (Intel Xeon)"}, {"method": "rVV10", "program": "VASP 6.6.1", "values": {"volume": 10.63, "a": 3.156, "c": 17.079}, "minus_measured": {"volume": 0.36, "a": 0.041, "c": 0.149}, "volume_above_measured_percent": 3.6}, {"method": "vdW-DF-cx", "program": "VASP 6.6.1", "values": {"volume": 10.34, "a": 3.129, "c": 16.891}, "minus_measured": {"volume": 0.07, "a": 0.014, "c": -0.039}, "volume_above_measured_percent": 0.7}, {"method": "vdW-DF2", "program": "VASP 6.6.1", "values": {"volume": 10.96, "a": 3.186, "c": 17.268}, "minus_measured": {"volume": 0.69, "a": 0.071, "c": 0.338}, "volume_above_measured_percent": 6.7}, {"method": "vdW-DF3-opt2", "program": "VASP 6.6.1", "values": {"volume": 10.38, "a": 3.133, "c": 16.922}, "minus_measured": {"volume": 0.11, "a": 0.018, "c": -0.008}, "volume_above_measured_percent": 1.1}], "meta-GGAs": [{"method": "LAK", "program": "VASP 6.6.1", "values": {"volume": 10.53, "a": 3.151, "c": 16.964}, "minus_measured": {"volume": 0.26, "a": 0.036, "c": 0.034}, "volume_above_measured_percent": 2.5}, {"method": "MS2", "program": "VASP 6.6.1", "values": {"volume": 10.23, "a": 3.118, "c": 16.829}, "minus_measured": {"volume": -0.04, "a": 0.003, "c": -0.101}, "volume_above_measured_percent": -0.4}, {"method": "revTPSS", "program": "VASP 6.6.1", "values": {"volume": 10.24, "a": 3.119, "c": 16.842}, "minus_measured": {"volume": -0.03, "a": 0.004, "c": -0.088}, "volume_above_measured_percent": -0.3}, {"method": "r²SCAN", "program": "our DFT code", "values": {"volume": 10.34, "a": 3.129, "c": 16.891}, "minus_measured": {"volume": 0.07, "a": 0.014, "c": -0.039}, "volume_above_measured_percent": 0.7, "vCPU_hours": 0.072, "longest_run": "Our DFT code, r²SCAN single point with band energies (8 atoms, 675 k-points, bands at 255 k-points): 11 s on 4 vCPUs (AMD EPYC)"}, {"method": "r²SCAN", "program": "VASP 6.6.1", "values": {"volume": 10.33, "a": 3.129, "c": 16.878}, "minus_measured": {"volume": 0.06, "a": 0.014, "c": -0.052}, "volume_above_measured_percent": 0.6}, {"method": "r²SCAN+D3", "program": "our DFT code", "values": {"volume": 10.23, "a": 3.118, "c": 16.835}, "minus_measured": {"volume": -0.04, "a": 0.003, "c": -0.095}, "volume_above_measured_percent": -0.3, "vCPU_hours": 0.092, "longest_run": "Our DFT code, r²SCAN+D3 single point with band energies (8 atoms, 675 k-points, bands at 255 k-points): 18 s on 4 vCPUs (Intel Xeon)"}, {"method": "r²SCAN+D4", "program": "our DFT code", "values": {"volume": 10.27, "a": 3.122, "c": 16.848}, "minus_measured": {"volume": 0.0, "a": 0.007, "c": -0.082}, "volume_above_measured_percent": 0.0, "vCPU_hours": 0.093, "longest_run": "Our DFT code, r²SCAN+D4 single point with band energies (8 atoms, 675 k-points, bands at 255 k-points): 20 s on 4 vCPUs (Intel Xeon)"}, {"method": "r²SCAN+rVV10", "program": "our DFT code", "values": {"volume": 10.29, "a": 3.124, "c": 16.86}, "minus_measured": {"volume": 0.02, "a": 0.009, "c": -0.07}, "volume_above_measured_percent": 0.2, "vCPU_hours": 0.12, "longest_run": "Our DFT code, r²SCAN+rVV10 relaxation (8 atoms, 576 k-points, 5 steps): 11 s on 16 vCPUs (AMD EPYC)"}, {"method": "SCAN", "program": "VASP 6.6.1", "values": {"volume": 10.22, "a": 3.115, "c": 16.857}, "minus_measured": {"volume": -0.05, "a": 0.0, "c": -0.073}, "volume_above_measured_percent": -0.4}, {"method": "r²SCAN, at 300 K with vibrations", "program": "Our DFT code; the learned potential PET-OMAD; the learned potential PET-MAD; the learned potential PET-OMat", "structure_from": "r²SCAN", "calculation": "quasi-harmonic phonons", "notes": ["Learned potentials only chose its wavevectors and screened its stability."], "values": {"volume": 10.42}, "details": {"volume": "and 10.34 without them"}, "minus_measured": {"volume": 0.15}, "vCPU_hours": 7.1, "longest_run": "Our DFT code, r²SCAN single point (32 atoms, 96 k-points): 70 s on 16 vCPUs (AMD EPYC)"}], "hybrid functionals": [{"method": "B3LYP", "program": "our DFT code", "values": {"volume": 10.56, "a": 3.148, "c": 17.042}, "minus_measured": {"volume": 0.29, "a": 0.033, "c": 0.112}, "volume_above_measured_percent": 2.8, "vCPU_hours": 44, "longest_run": "Our DFT code, B3LYP relaxation (8 atoms, 144 k-points, 6 steps): 51 min on 16 vCPUs (AMD EPYC)"}, {"method": "HSE06", "program": "our DFT code", "values": {"volume": 10.27, "a": 3.121, "c": 16.869}, "minus_measured": {"volume": 0.0, "a": 0.006, "c": -0.061}, "volume_above_measured_percent": 0.0, "vCPU_hours": 26, "longest_run": "Our DFT code, HSE06 relaxation (8 atoms, 144 k-points, 5 steps): 49 min on 16 vCPUs (Intel Xeon)"}, {"method": "HSE06+D3", "program": "our DFT code", "values": {"volume": 9.97, "a": 3.089, "c": 16.713}, "minus_measured": {"volume": -0.3, "a": -0.026, "c": -0.217}, "volume_above_measured_percent": -2.9, "vCPU_hours": 23, "longest_run": "Our DFT code, HSE06+D3 relaxation (8 atoms, 144 k-points, 6 steps): 46 min on 16 vCPUs (AMD EPYC)"}, {"method": "HSEsol", "program": "our DFT code", "values": {"volume": 10.13, "a": 3.107, "c": 16.794}, "minus_measured": {"volume": -0.14, "a": -0.008, "c": -0.136}, "volume_above_measured_percent": -1.3, "vCPU_hours": 30, "longest_run": "Our DFT code, HSEsol relaxation (8 atoms, 144 k-points, 6 steps): 46 min on 16 vCPUs (AMD EPYC)"}, {"method": "PBE0", "program": "our DFT code", "values": {"volume": 10.27, "a": 3.122, "c": 16.863}, "minus_measured": {"volume": 0.0, "a": 0.007, "c": -0.067}, "volume_above_measured_percent": 0.0, "vCPU_hours": 34, "longest_run": "Our DFT code, PBE0 relaxation (8 atoms, 144 k-points, 5 steps): 45 min on 16 vCPUs (AMD EPYC)"}, {"method": "r²SCAN0", "program": "our DFT code", "values": {"volume": 10.19, "a": 3.113, "c": 16.826}, "minus_measured": {"volume": -0.08, "a": -0.002, "c": -0.104}, "volume_above_measured_percent": -0.7, "vCPU_hours": 32, "longest_run": "Our DFT code, r²SCAN0 relaxation (8 atoms, 144 k-points, 6 steps): 50 min on 16 vCPUs (AMD EPYC)"}, {"method": "r²SCANh", "program": "our DFT code", "values": {"volume": 10.28, "a": 3.121, "c": 16.885}, "minus_measured": {"volume": 0.01, "a": 0.006, "c": -0.045}, "volume_above_measured_percent": 0.1, "vCPU_hours": 32, "longest_run": "Our DFT code, r²SCANh relaxation (8 atoms, 144 k-points, 5 steps): 47 min on 16 vCPUs (Intel Xeon)"}]}, "without_a_value": [{"methods": ["PBE+U in our DFT code"], "why": "Our set-up doesn't run it: PBE+U's Hubbard U and elements' energies were fitted to oxides, and don't hold in an alloy."}, {"methods": ["OFR2 in VASP"], "why": "Our set-up doesn't run it."}, {"methods": ["AFQMC on the volume, on r²SCAN in our DFT code"], "why": "Our set-up doesn't run it: As it's set up here, AFQMC walks closed shells at one k-point, so it takes only an insulator without moments, and this crystal isn't one."}]}